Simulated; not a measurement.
{"formula": "ZnS", "space_group": "F-43m", "property": "heat capacity and entropy", "units": {"heat capacity": "J/(K·mol of atoms)", "standard entropy": "J/(K·mol of atoms)"}, "notes": ["A measured heat capacity is at constant pressure, and so tends to lie above one at constant volume. It also includes any share of the spins and of the conduction electrons.", "A measured entropy includes any share of the spins and of the conduction electrons, and what expansion adds, which a value at a fixed volume leaves out.", "The starting structure is a measured one from the Crystallography Open Database, with 2 atoms in the primitive cell.", "A method without structure_from relaxed the crystal itself. Its time sums all of its runs on this crystal, with any search of magnetic orders. A method with structure_from starts from that ground state, whose runs its time leaves out, and so does one with relaxed_again_from, which then relaxes the crystal by its own method. Runs on elements and free atoms, which many crystals share, are mostly left out too. Machines differ, so like runs' times can differ severalfold. K-points are counted before symmetry."], "measured": [{"quantity": "heat capacity", "value": 22.88, "conditions": "at 298 K", "source": "assessed by Robie and Hemingway, U.S. Geological Survey Bulletin 2131, 1995"}, {"quantity": "standard entropy", "value": 29.35, "conditions": "at 298 K", "source": "assessed by Robie and Hemingway, U.S. Geological Survey Bulletin 2131, 1995"}], "calculated": {"learned potentials": [{"method": "PET-MAD", "program": "the learned potential PET-MAD", "relaxed_again_from": "r²SCAN", "calculation": "harmonic phonons in a learned potential", "qualified_as": {"heat capacity": "harmonic, at constant volume, on a structure that the potential relaxed and DFT didn't, at 298 K", "standard entropy": "harmonic, on a structure that the potential relaxed and DFT didn't, at 298 K"}, "values": {"heat capacity": 22.5, "standard entropy": 29.3}, "minus_measured": {"heat capacity": -0.4, "standard entropy": -0.1}, "vCPU_hours": 0.02, "longest_run": "phonopy, phonon spectrum and thermal properties from given force constants (2 atoms): 2 s on 4 vCPUs (AMD EPYC)"}, {"method": "PET-MAD, quasi-harmonic to first order, at constant pressure, on a structure that the potential relaxed and DFT didn't, at 300 K", "program": "the learned potential PET-MAD", "relaxed_again_from": "r²SCAN", "calculation": "quasi-harmonic phonons in a learned potential", "values": {"heat capacity": 22.7}, "minus_measured": {"heat capacity": -0.2}, "vCPU_hours": 0.037, "longest_run": "The learned potential PET-MAD, relaxation, and quasi-harmonic phonons in supercells (2-atom unit cell): 25 s on 4 vCPUs (Intel Xeon)"}, {"method": "PET-OMAD", "program": "the learned potential PET-OMAD", "relaxed_again_from": "r²SCAN", "calculation": "harmonic phonons in a learned potential", "qualified_as": {"heat capacity": "harmonic, at constant volume, on a structure that the potential relaxed and DFT didn't, at 298 K", "standard entropy": "harmonic, on a structure that the potential relaxed and DFT didn't, at 298 K"}, "values": {"heat capacity": 22.5, "standard entropy": 29.6}, "minus_measured": {"heat capacity": -0.4, "standard entropy": 0.2}, "vCPU_hours": 0.016, "longest_run": "phonopy, phonon spectrum and thermal properties from given force constants (2 atoms): 2 s on 4 vCPUs (AMD EPYC)"}, {"method": "PET-OMAD, quasi-harmonic to first order, at constant pressure, on a structure that the potential relaxed and DFT didn't, at 300 K", "program": "the learned potential PET-OMAD", "relaxed_again_from": "r²SCAN", "calculation": "quasi-harmonic phonons in a learned potential", "values": {"heat capacity": 22.6}, "minus_measured": {"heat capacity": -0.3}, "vCPU_hours": 0.028, "longest_run": "The learned potential PET-OMAD, relaxation, and quasi-harmonic phonons in supercells (2-atom unit cell): 19 s on 4 vCPUs (Intel Xeon)"}, {"method": "PET-OMat", "program": "the learned potential PET-OMat", "relaxed_again_from": "r²SCAN", "calculation": "harmonic phonons in a learned potential", "qualified_as": {"heat capacity": "harmonic, at constant volume, on a structure that the potential relaxed and DFT didn't, at 298 K", "standard entropy": "harmonic, on a structure that the potential relaxed and DFT didn't, at 298 K"}, "values": {"heat capacity": 22.7, "standard entropy": 30.0}, "minus_measured": {"heat capacity": -0.2, "standard entropy": 0.6}, "vCPU_hours": 0.018, "longest_run": "phonopy, phonon spectrum and thermal properties from given force constants (2 atoms): 2 s on 4 vCPUs (AMD EPYC)"}, {"method": "PET-OMat, quasi-harmonic to first order, at constant pressure, on a structure that the potential relaxed and DFT didn't, at 300 K", "program": "the learned potential PET-OMat", "relaxed_again_from": "r²SCAN", "calculation": "quasi-harmonic phonons in a learned potential", "values": {"heat capacity": 22.8}, "minus_measured": {"heat capacity": -0.1}, "vCPU_hours": 0.029, "longest_run": "The learned potential PET-OMat, relaxation, and quasi-harmonic phonons in supercells (2-atom unit cell): 20 s on 4 vCPUs (Intel Xeon)"}], "GGAs": [{"method": "PBEsol, quasi-harmonic to first order, at constant pressure, with the electrons' part, if any, at 300 K, on the crystal relaxed again in that", "program": "The DFT code; the learned potential PET-OMAD; the learned potential PET-MAD; the learned potential PET-OMat", "relaxed_again_from": "r²SCAN", "calculation": "quasi-harmonic phonons", "notes": ["Learned potentials only chose its wavevectors and screened its stability."], "values": {"heat capacity": 22.6}, "minus_measured": {"heat capacity": -0.3}, "vCPU_hours": 2.5, "longest_run": "PBEsol single point (12 atoms, 112 k-points): 68 s on 4 vCPUs (Intel Xeon)"}], "meta-GGAs": [{"method": "r²SCAN, quasi-harmonic to first order, at constant pressure, with the electrons' part, if any, at 300 K", "program": "The DFT code; the learned potential PET-OMAD; the learned potential PET-MAD; the learned potential PET-OMat", "structure_from": "r²SCAN", "calculation": "quasi-harmonic phonons", "notes": ["Learned potentials only chose its wavevectors and screened its stability."], "values": {"heat capacity": 22.6}, "minus_measured": {"heat capacity": -0.3}, "vCPU_hours": 4.0, "longest_run": "r²SCAN single point (12 atoms, 70 k-points): 2.0 min on 4 vCPUs (Intel Xeon)"}]}}